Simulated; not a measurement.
{"formula": "NiS", "space_group": "P6_3/mmc", "property": "cell", "units": {"volume": "Å³ per atom", "a": "Å", "c": "Å"}, "notes": ["The measured volume is a single paper's, mostly at room temperature, and other papers' can differ from it by 1 or 2%.", "A calculated cell leaves out zero-point and thermal expansion, unless its method names them.", "The starting structure is a measured one from the Crystallography Open Database, with 4 atoms in the primitive cell.", "The ground states with a U are in PBE+U (U = 6.2 eV on Ni).", "Each ground state has the lowest of a few collinear magnetic orders, which needn't be the real crystal's.", "A method without structure_from relaxed the crystal itself. Its time sums all of its runs on this crystal, with any search of magnetic orders. A method with structure_from starts from that ground state, whose runs its time leaves out, and so does one with relaxed_again_from, which then relaxes the crystal by its own method. Runs on elements and free atoms, which many crystals share, are mostly left out too. Machines differ, so like runs' times can differ severalfold. K-points are counted before symmetry."], "notes_on_several_methods": [{"methods": ["BLYP", "revPBE", "RPBE", "BEEF-vdW", "rVV10", "vdW-DF2", "revTPSS"], "note": "The ground state's runs didn't search the filling of the open d or f shell, so a state of lower energy, perhaps with a gap, may have been missed."}], "caution": "Some of these results are doubtful; see the notes after them.", "measured": [{"quantity": "volume", "value": 13.7, "conditions": "at 300 K", "source": "Trahan et al., Physical Review B, 1970; COD 9009240"}, {"quantity": "a", "value": 3.439, "conditions": "at 300 K", "source": "Trahan et al., Physical Review B, 1970; COD 9009240"}, {"quantity": "c", "value": 5.351, "conditions": "at 300 K", "source": "Trahan et al., Physical Review B, 1970; COD 9009240"}], "calculated": {"the local density approximation": [{"method": "LDA", "program": "our DFT code", "values": {"volume": 12.39, "a": 3.381, "c": 5.006}, "minus_measured": {"volume": -1.31, "a": -0.058, "c": -0.345}, "volume_above_measured_percent": -9.6, "magnetic_order": "none", "vCPU_hours": 0.12, "longest_run": "Our DFT code, LDA relaxation (4 atoms, 5,200 k-points, 5 steps): 19 s on 4 vCPUs (AMD EPYC)"}], "GGAs": [{"method": "AM05", "program": "VASP 6.6.1", "values": {"volume": 12.7, "a": 3.403, "c": 5.064}, "minus_measured": {"volume": -1.0, "a": -0.036, "c": -0.287}, "volume_above_measured_percent": -7.3, "magnetic_order": "none"}, {"method": "BLYP", "program": "our DFT code", "values": {"volume": 14.64, "a": 3.54, "c": 5.397}, "minus_measured": {"volume": 0.94, "a": 0.101, "c": 0.046}, "volume_above_measured_percent": 6.9, "magnetic_order": "antiferromagnetic", "vCPU_hours": 0.25, "longest_run": "Our DFT code, BLYP single point with band energies (4 atoms, 4,332 k-points, bands at 456 k-points, spin-polarised): 17 s on 16 vCPUs (Intel Xeon)"}, {"method": "PBE", "program": "our DFT code", "values": {"volume": 13.38, "a": 3.45, "c": 5.19}, "minus_measured": {"volume": -0.32, "a": 0.011, "c": -0.161}, "volume_above_measured_percent": -2.4, "magnetic_order": "none", "vCPU_hours": 0.096, "longest_run": "Our DFT code, PBE relaxation (4 atoms, 4,693 k-points, 4 steps): 11 s on 4 vCPUs (AMD EPYC)"}, {"method": "PBEsol", "program": "our DFT code", "values": {"volume": 12.74, "a": 3.405, "c": 5.075}, "minus_measured": {"volume": -0.96, "a": -0.034, "c": -0.276}, "volume_above_measured_percent": -7.0, "magnetic_order": "none", "vCPU_hours": 0.091, "longest_run": "Our DFT code, PBEsol relaxation (4 atoms, 4,719 k-points, 5 steps): 13 s on 4 vCPUs (AMD EPYC)"}, {"method": "revPBE", "program": "our DFT code", "values": {"volume": 13.82, "a": 3.481, "c": 5.269}, "minus_measured": {"volume": 0.12, "a": 0.042, "c": -0.082}, "volume_above_measured_percent": 0.9, "magnetic_order": "antiferromagnetic", "vCPU_hours": 0.32, "longest_run": "Our DFT code, revPBE relaxation (4 atoms, 4,693 k-points, spin-polarised, 6 steps): 30 s on 16 vCPUs (Intel Xeon)"}, {"method": "RPBE", "program": "our DFT code", "values": {"volume": 14.03, "a": 3.494, "c": 5.307}, "minus_measured": {"volume": 0.33, "a": 0.055, "c": -0.044}, "volume_above_measured_percent": 2.4, "magnetic_order": "antiferromagnetic", "vCPU_hours": 0.19, "longest_run": "Our DFT code, RPBE relaxation (4 atoms, 4,693 k-points, spin-polarised, 5 steps): 12 s on 16 vCPUs (AMD EPYC)"}], "GGAs with dispersion forces": [{"method": "BEEF-vdW", "program": "VASP 6.6.1", "values": {"volume": 14.03, "a": 3.487, "c": 5.329}, "minus_measured": {"volume": 0.33, "a": 0.048, "c": -0.022}, "volume_above_measured_percent": 2.4, "magnetic_order": "antiferromagnetic"}, {"method": "optB86b-vdW", "program": "VASP 6.6.1", "values": {"volume": 13.18, "a": 3.434, "c": 5.163}, "minus_measured": {"volume": -0.52, "a": -0.005, "c": -0.188}, "volume_above_measured_percent": -3.8, "magnetic_order": "none"}, {"method": "optB88-vdW", "program": "VASP 6.6.1", "values": {"volume": 13.52, "a": 3.457, "c": 5.227}, "minus_measured": {"volume": -0.18, "a": 0.018, "c": -0.124}, "volume_above_measured_percent": -1.3, "magnetic_order": "none"}, {"method": "PBE+D3", "program": "our DFT code", "caution": "Some of these results are doubtful; see the notes after them.", "values": {"volume": 12.94, "a": 3.408, "c": 5.145}, "minus_measured": {"volume": -0.76, "a": -0.031, "c": -0.206}, "volume_above_measured_percent": -5.6, "magnetic_order": "none", "vCPU_hours": 0.082, "longest_run": "Our DFT code, PBE+D3 relaxation (4 atoms, 4,719 k-points, 4 steps): 10 s on 4 vCPUs (AMD EPYC)"}, {"method": "rev-vdW-DF2", "program": "VASP 6.6.1", "values": {"volume": 13.22, "a": 3.437, "c": 5.168}, "minus_measured": {"volume": -0.48, "a": -0.002, "c": -0.183}, "volume_above_measured_percent": -3.5, "magnetic_order": "none"}, {"method": "rVV10", "program": "VASP 6.6.1", "values": {"volume": 14.05, "a": 3.501, "c": 5.295}, "minus_measured": {"volume": 0.35, "a": 0.062, "c": -0.056}, "volume_above_measured_percent": 2.5, "magnetic_order": "antiferromagnetic"}, {"method": "vdW-DF-cx", "program": "VASP 6.6.1", "values": {"volume": 12.95, "a": 3.417, "c": 5.123}, "minus_measured": {"volume": -0.75, "a": -0.022, "c": -0.228}, "volume_above_measured_percent": -5.5, "magnetic_order": "none"}, {"method": "vdW-DF2", "program": "VASP 6.6.1", "values": {"volume": 15.45, "a": 3.589, "c": 5.541}, "minus_measured": {"volume": 1.75, "a": 0.15, "c": 0.19}, "volume_above_measured_percent": 12.7, "magnetic_order": "antiferromagnetic"}, {"method": "vdW-DF3-opt2", "program": "VASP 6.6.1", "values": {"volume": 13.16, "a": 3.432, "c": 5.16}, "minus_measured": {"volume": -0.54, "a": -0.007, "c": -0.191}, "volume_above_measured_percent": -3.9, "magnetic_order": "none"}], "meta-GGAs": [{"method": "LAK", "program": "VASP 6.6.1", "values": {"volume": 15.08, "a": 3.531, "c": 5.585}, "minus_measured": {"volume": 1.38, "a": 0.092, "c": 0.234}, "volume_above_measured_percent": 10.0, "magnetic_order": "antiferromagnetic"}, {"method": "MS2", "program": "VASP 6.6.1", "values": {"volume": 14.02, "a": 3.465, "c": 5.394}, "minus_measured": {"volume": 0.32, "a": 0.026, "c": 0.043}, "volume_above_measured_percent": 2.3, "magnetic_order": "antiferromagnetic"}, {"method": "revTPSS", "program": "VASP 6.6.1", "values": {"volume": 13.4, "a": 3.443, "c": 5.22}, "minus_measured": {"volume": -0.3, "a": 0.004, "c": -0.131}, "volume_above_measured_percent": -2.2, "magnetic_order": "antiferromagnetic"}, {"method": "r²SCAN", "program": "our DFT code", "values": {"volume": 14.04, "a": 3.466, "c": 5.395}, "minus_measured": {"volume": 0.34, "a": 0.027, "c": 0.044}, "volume_above_measured_percent": 2.4, "magnetic_order": "antiferromagnetic", "vCPU_hours": 0.45, "longest_run": "Our DFT code, r²SCAN relaxation (4 atoms, 968 k-points, spin-polarised, 6 steps): 16 s on 4 vCPUs (AMD EPYC)"}, {"method": "r²SCAN", "program": "VASP 6.6.1", "values": {"volume": 14.07, "a": 3.469, "c": 5.401}, "minus_measured": {"volume": 0.37, "a": 0.03, "c": 0.05}, "volume_above_measured_percent": 2.7, "magnetic_order": "antiferromagnetic"}, {"method": "r²SCAN+D3", "program": "our DFT code", "caution": "Some of these results are doubtful; see the notes after them.", "values": {"volume": 13.81, "a": 3.446, "c": 5.372}, "minus_measured": {"volume": 0.11, "a": 0.007, "c": 0.021}, "volume_above_measured_percent": 0.8, "magnetic_order": "antiferromagnetic", "vCPU_hours": 0.59, "longest_run": "Our DFT code, r²SCAN+D3 relaxation (4 atoms, 5,200 k-points, spin-polarised, 5 steps): 24 s on 16 vCPUs (Intel Xeon)"}, {"method": "r²SCAN+D4", "program": "our DFT code", "values": {"volume": 13.87, "a": 3.451, "c": 5.379}, "minus_measured": {"volume": 0.17, "a": 0.012, "c": 0.028}, "volume_above_measured_percent": 1.2, "magnetic_order": "antiferromagnetic", "vCPU_hours": 0.64, "longest_run": "Our DFT code, r²SCAN+D4 relaxation (4 atoms, 5,200 k-points, spin-polarised, 7 steps): 25 s on 16 vCPUs (Intel Xeon)"}, {"method": "r²SCAN+rVV10", "program": "our DFT code", "values": {"volume": 13.87, "a": 3.453, "c": 5.37}, "minus_measured": {"volume": 0.17, "a": 0.014, "c": 0.019}, "volume_above_measured_percent": 1.2, "magnetic_order": "antiferromagnetic", "vCPU_hours": 0.58, "longest_run": "Our DFT code, r²SCAN+rVV10 relaxation (4 atoms, 968 k-points, spin-polarised, 6 steps): 18 s on 4 vCPUs (AMD EPYC)"}, {"method": "r²SCAN, at 300 K with vibrations", "program": "Our DFT code; the learned potential PET-OMat", "structure_from": "r²SCAN", "calculation": "quasi-harmonic phonons", "magnetic_order_of_its_ground_state": "antiferromagnetic", "notes": ["Learned potentials only chose its wavevectors and screened its stability."], "values": {"volume": 14.23}, "details": {"volume": "and 14.04 without them"}, "minus_measured": {"volume": 0.53}, "vCPU_hours": 11, "longest_run": "Our DFT code, r²SCAN single point (16 atoms, 245 k-points, spin-polarised): 4.6 min on 16 vCPUs (Intel Xeon)"}], "functionals with a Hubbard U": [{"method": "PBE+U", "program": "our DFT code", "values": {"volume": 15.23, "a": 3.534, "c": 5.631}, "minus_measured": {"volume": 1.53, "a": 0.095, "c": 0.28}, "volume_above_measured_percent": 11.1, "magnetic_order": "antiferromagnetic", "vCPU_hours": 0.16, "longest_run": "Our DFT code, PBE+U relaxation (4 atoms, 968 k-points, spin-polarised, 7 steps): 10 s on 4 vCPUs (AMD EPYC)"}], "hybrid functionals": [{"method": "B3LYP", "program": "our DFT code", "values": {"volume": 15.24, "a": 3.54, "c": 5.615}, "minus_measured": {"volume": 1.54, "a": 0.101, "c": 0.264}, "volume_above_measured_percent": 11.2, "magnetic_order": "antiferromagnetic", "vCPU_hours": 1.6, "longest_run": "Our DFT code, B3LYP relaxation (4 atoms, 245 k-points, spin-polarised, 6 steps): 70 s on 16 vCPUs (Intel Xeon)"}, {"method": "HSE06", "program": "our DFT code", "values": {"volume": 14.56, "a": 3.485, "c": 5.536}, "minus_measured": {"volume": 0.86, "a": 0.046, "c": 0.185}, "volume_above_measured_percent": 6.2, "magnetic_order": "antiferromagnetic", "vCPU_hours": 1.5, "longest_run": "Our DFT code, HSE06 relaxation (4 atoms, 245 k-points, spin-polarised, 5 steps): 1.7 min on 16 vCPUs (Intel Xeon)"}, {"method": "HSE06+D3", "program": "our DFT code", "caution": "Some of these results are doubtful; see the notes after them.", "values": {"volume": 14.0, "a": 3.437, "c": 5.474}, "minus_measured": {"volume": 0.3, "a": -0.002, "c": 0.123}, "volume_above_measured_percent": 2.2, "magnetic_order": "antiferromagnetic", "vCPU_hours": 1.5, "longest_run": "Our DFT code, HSE06+D3 relaxation (4 atoms, 245 k-points, spin-polarised, 5 steps): 59 s on 16 vCPUs (Intel Xeon)"}, {"method": "HSEsol", "program": "our DFT code", "values": {"volume": 13.94, "a": 3.444, "c": 5.429}, "minus_measured": {"volume": 0.24, "a": 0.005, "c": 0.078}, "volume_above_measured_percent": 1.8, "magnetic_order": "antiferromagnetic", "vCPU_hours": 2.9, "longest_run": "Our DFT code, HSEsol relaxation (4 atoms, 245 k-points, spin-polarised, 5 steps): 3.3 min on 16 vCPUs (Intel Xeon)"}, {"method": "PBE0", "program": "our DFT code", "values": {"volume": 14.54, "a": 3.484, "c": 5.533}, "minus_measured": {"volume": 0.84, "a": 0.045, "c": 0.182}, "volume_above_measured_percent": 6.1, "magnetic_order": "antiferromagnetic", "vCPU_hours": 1.6, "longest_run": "Our DFT code, PBE0 single point (4 atoms, 245 k-points, spin-polarised): 2.0 min on 16 vCPUs (Intel Xeon)"}, {"method": "r²SCAN0", "program": "our DFT code", "values": {"volume": 14.78, "a": 3.492, "c": 5.598}, "minus_measured": {"volume": 1.08, "a": 0.053, "c": 0.247}, "volume_above_measured_percent": 7.9, "magnetic_order": "antiferromagnetic", "vCPU_hours": 1.4, "longest_run": "Our DFT code, r²SCAN0 single point (4 atoms, 245 k-points, spin-polarised): 51 s on 16 vCPUs (Intel Xeon)"}, {"method": "r²SCANh", "program": "our DFT code", "values": {"volume": 14.4, "a": 3.478, "c": 5.5}, "minus_measured": {"volume": 0.7, "a": 0.039, "c": 0.149}, "volume_above_measured_percent": 5.1, "magnetic_order": "antiferromagnetic", "vCPU_hours": 2.0, "longest_run": "Our DFT code, r²SCANh relaxation (4 atoms, 245 k-points, spin-polarised, 5 steps): 1.7 min on 16 vCPUs (AMD EPYC)"}]}, "without_a_value": [{"methods": ["SCAN in VASP"], "why": "Our set-up doesn't run it."}, {"methods": ["AFQMC on the volume, on r²SCAN in our DFT code"], "why": "Our set-up doesn't run it: As it's set up here, AFQMC walks closed shells at one k-point, so it takes only an insulator without moments, and this crystal isn't one."}], "notes_on_the_results": {"notes_on_several_methods": [{"methods": ["PBE+D3", "revPBE+D3", "r²SCAN+D3", "HSE06+D3"], "note": "D3's coefficients change steeply with this crystal's size, which may have given it a false cell, energy, modulus or magnetic order."}]}}